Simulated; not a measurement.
{"formula": "HoRh", "space_group": "Pm-3m", "property": "cell", "units": {"volume": "Å³ per atom", "a": "Å"}, "notes": ["The measured volume is a single paper's, mostly at room temperature, and other papers' can differ from it by 1 or 2%.", "A calculated cell leaves out zero-point and thermal expansion, unless its method names them.", "The starting structure is a measured one from the Crystallography Open Database, with 2 atoms in the primitive cell.", "Our PAW files hold the 4f electrons of Ho in the core, as those of a trivalent ion, so its 4f moments and levels are left out unless a method treats that shell by name.", "Each ground state has the lowest of a few collinear magnetic orders, which needn't be the real crystal's.", "A method without structure_from relaxed the crystal itself. Its time sums all of its runs on this crystal, with any search of magnetic orders. A method with structure_from starts from that ground state, whose runs its time leaves out, and so does one with relaxed_again_from, which then relaxes the crystal by its own method. Runs on elements and free atoms, which many crystals share, are mostly left out too. Machines differ, so like runs' times can differ severalfold. K-points are counted before symmetry."], "measured": [{"quantity": "volume", "value": 19.26, "conditions": "at an unlisted temperature", "source": "Chamard-Bois et al., Solid State Communications 10, 685, 1972; COD 1523385"}, {"quantity": "a", "value": 3.377, "conditions": "at an unlisted temperature", "source": "Chamard-Bois et al., Solid State Communications 10, 685, 1972; COD 1523385"}], "calculated": {"learned potentials": [{"method": "MACE-MPA-0 (a learned potential that was trained on PBE), at its own relaxed structure and not DFT's", "program": "UPET 0.3.1; MACE 0.3.16; ASE 3.30", "calculation": "a look by learned potentials", "values": {"volume": 19.81}, "minus_measured": {"volume": 0.55}, "vCPU_hours": 0.13, "longest_run": "The learned potentials MACE-MPA-0, PET-MAD, PET-OMat and PET-OMATPES, relaxation in each (1 atom): 22 s on 4 vCPUs (AMD EPYC)", "time_is_shared_with": ["PET-OMat"]}, {"method": "PET-OMat (a learned potential that was trained on PBE), at its own relaxed structure and not DFT's", "program": "UPET 0.3.1; MACE 0.3.16; ASE 3.30", "calculation": "a look by learned potentials", "values": {"volume": 19.83}, "minus_measured": {"volume": 0.57}, "vCPU_hours": 0.13, "longest_run": "The learned potentials MACE-MPA-0, PET-MAD, PET-OMat and PET-OMATPES, relaxation in each (1 atom): 22 s on 4 vCPUs (AMD EPYC)", "time_is_shared_with": ["MACE-MPA-0"]}], "the local density approximation": [{"method": "LDA", "program": "our DFT code", "values": {"volume": 18.28, "a": 3.319}, "minus_measured": {"volume": -0.98, "a": -0.058}, "volume_above_measured_percent": -5.1, "magnetic_order": "none", "vCPU_hours": 0.023, "longest_run": "Our DFT code, LDA relaxation (2 atoms, 5,488 k-points, 2 steps): 7 s on 4 vCPUs (Intel Xeon)"}], "GGAs": [{"method": "AM05", "program": "VASP 6.6.1", "values": {"volume": 18.88, "a": 3.355}, "minus_measured": {"volume": -0.38, "a": -0.022}, "volume_above_measured_percent": -1.9, "magnetic_order": "none"}, {"method": "BLYP", "program": "our DFT code", "values": {"volume": 20.72, "a": 3.461}, "minus_measured": {"volume": 1.46, "a": 0.084}, "volume_above_measured_percent": 7.6, "magnetic_order": "none", "vCPU_hours": 0.03, "longest_run": "Our DFT code, BLYP relaxation (2 atoms, 2,916 k-points, 8 steps): 9 s on 4 vCPUs (AMD EPYC)"}, {"method": "PBE", "program": "VASP 6.6.1", "values": {"volume": 19.82, "a": 3.41}, "minus_measured": {"volume": 0.56, "a": 0.033}, "volume_above_measured_percent": 2.9, "magnetic_order": "none"}, {"method": "PBE", "program": "our DFT code", "values": {"volume": 19.81, "a": 3.409}, "minus_measured": {"volume": 0.55, "a": 0.032}, "volume_above_measured_percent": 2.9, "magnetic_order": "none", "vCPU_hours": 0.027, "longest_run": "Our DFT code, PBE relaxation (2 atoms, 5,324 k-points, 4 steps): 10 s on 4 vCPUs (Intel Xeon)"}, {"method": "PBEsol", "program": "our DFT code", "values": {"volume": 18.88, "a": 3.355}, "minus_measured": {"volume": -0.38, "a": -0.022}, "volume_above_measured_percent": -2.0, "magnetic_order": "none", "vCPU_hours": 0.028, "longest_run": "Our DFT code, PBEsol relaxation (2 atoms, 2,916 k-points, 7 steps): 7 s on 4 vCPUs (AMD EPYC)"}, {"method": "PBEsol", "program": "VASP 6.6.1", "values": {"volume": 18.9, "a": 3.356}, "minus_measured": {"volume": -0.36, "a": -0.021}, "volume_above_measured_percent": -1.9, "magnetic_order": "none"}, {"method": "revPBE", "program": "our DFT code", "values": {"volume": 20.22, "a": 3.432}, "minus_measured": {"volume": 0.96, "a": 0.055}, "volume_above_measured_percent": 5.0, "magnetic_order": "none", "vCPU_hours": 0.026, "longest_run": "Our DFT code, revPBE relaxation (2 atoms, 5,324 k-points, 4 steps): 7 s on 4 vCPUs (AMD EPYC)"}, {"method": "RPBE", "program": "our DFT code", "values": {"volume": 20.38, "a": 3.441}, "minus_measured": {"volume": 1.12, "a": 0.064}, "volume_above_measured_percent": 5.8, "magnetic_order": "none", "vCPU_hours": 0.027, "longest_run": "Our DFT code, RPBE relaxation (2 atoms, 2,916 k-points, 5 steps): 6 s on 4 vCPUs (AMD EPYC)"}], "GGAs with dispersion forces": [{"method": "BEEF-vdW", "program": "VASP 6.6.1", "values": {"volume": 20.04, "a": 3.422}, "minus_measured": {"volume": 0.78, "a": 0.045}, "volume_above_measured_percent": 4.1, "magnetic_order": "none"}, {"method": "optB86b-vdW", "program": "VASP 6.6.1", "values": {"volume": 19.25, "a": 3.377}, "minus_measured": {"volume": -0.01, "a": 0.0}, "volume_above_measured_percent": 0.0, "magnetic_order": "none"}, {"method": "optB88-vdW", "program": "VASP 6.6.1", "values": {"volume": 19.59, "a": 3.396}, "minus_measured": {"volume": 0.33, "a": 0.019}, "volume_above_measured_percent": 1.7, "magnetic_order": "none"}, {"method": "PBE+D3", "program": "our DFT code", "values": {"volume": 19.09, "a": 3.367}, "minus_measured": {"volume": -0.17, "a": -0.01}, "volume_above_measured_percent": -0.8, "magnetic_order": "none", "vCPU_hours": 0.027, "longest_run": "Our DFT code, PBE+D3 relaxation (2 atoms, 5,488 k-points, 4 steps): 8 s on 4 vCPUs (AMD EPYC)"}, {"method": "rev-vdW-DF2", "program": "VASP 6.6.1", "values": {"volume": 19.3, "a": 3.38}, "minus_measured": {"volume": 0.04, "a": 0.003}, "volume_above_measured_percent": 0.2, "magnetic_order": "none"}, {"method": "revPBE+D3", "program": "our DFT code", "values": {"volume": 18.88, "a": 3.355}, "minus_measured": {"volume": -0.38, "a": -0.022}, "volume_above_measured_percent": -2.0, "magnetic_order": "none", "vCPU_hours": 0.033, "longest_run": "Our DFT code, revPBE+D3 relaxation (2 atoms, 5,488 k-points, 4 steps): 11 s on 4 vCPUs (Intel Xeon)"}, {"method": "rVV10", "program": "VASP 6.6.1", "values": {"volume": 20.22, "a": 3.432}, "minus_measured": {"volume": 0.96, "a": 0.055}, "volume_above_measured_percent": 5.0, "magnetic_order": "none"}, {"method": "vdW-DF-cx", "program": "VASP 6.6.1", "values": {"volume": 18.98, "a": 3.361}, "minus_measured": {"volume": -0.28, "a": -0.016}, "volume_above_measured_percent": -1.5, "magnetic_order": "none"}, {"method": "vdW-DF2", "program": "VASP 6.6.1", "values": {"volume": 21.3, "a": 3.493}, "minus_measured": {"volume": 2.04, "a": 0.116}, "volume_above_measured_percent": 10.6, "magnetic_order": "none"}, {"method": "vdW-DF3-opt2", "program": "VASP 6.6.1", "values": {"volume": 19.21, "a": 3.374}, "minus_measured": {"volume": -0.05, "a": -0.003}, "volume_above_measured_percent": -0.2, "magnetic_order": "none"}], "meta-GGAs": [{"method": "LAK", "program": "VASP 6.6.1", "values": {"volume": 20.4, "a": 3.442}, "minus_measured": {"volume": 1.14, "a": 0.065}, "volume_above_measured_percent": 5.9, "magnetic_order": "none"}, {"method": "MS2", "program": "VASP 6.6.1", "values": {"volume": 19.02, "a": 3.363}, "minus_measured": {"volume": -0.24, "a": -0.014}, "volume_above_measured_percent": -1.2, "magnetic_order": "none"}, {"method": "OFR2", "program": "VASP 6.6.1", "values": {"volume": 19.05, "a": 3.365}, "minus_measured": {"volume": -0.21, "a": -0.012}, "volume_above_measured_percent": -1.1, "magnetic_order": "none"}, {"method": "revTPSS", "program": "VASP 6.6.1", "values": {"volume": 19.04, "a": 3.364}, "minus_measured": {"volume": -0.22, "a": -0.013}, "volume_above_measured_percent": -1.1, "magnetic_order": "none"}, {"method": "r²SCAN", "program": "our DFT code", "values": {"volume": 19.31, "a": 3.38}, "minus_measured": {"volume": 0.05, "a": 0.003}, "volume_above_measured_percent": 0.3, "magnetic_order": "none", "vCPU_hours": 0.1, "longest_run": "Our DFT code, r²SCAN relaxation (2 atoms, 2,916 k-points, spin-polarised, 5 steps): 40 s on 4 vCPUs (Intel Xeon)"}, {"method": "r²SCAN", "program": "VASP 6.6.1", "values": {"volume": 19.42, "a": 3.386}, "minus_measured": {"volume": 0.16, "a": 0.009}, "volume_above_measured_percent": 0.8, "magnetic_order": "none"}, {"method": "r²SCAN+D3", "program": "our DFT code", "values": {"volume": 19.0, "a": 3.362}, "minus_measured": {"volume": -0.26, "a": -0.015}, "volume_above_measured_percent": -1.3, "magnetic_order": "none", "vCPU_hours": 0.081, "longest_run": "Our DFT code, r²SCAN+D3 relaxation (2 atoms, 2,916 k-points, spin-polarised, 5 steps): 26 s on 4 vCPUs (AMD EPYC)"}, {"method": "r²SCAN+D4", "program": "our DFT code", "values": {"volume": 19.13, "a": 3.37}, "minus_measured": {"volume": -0.13, "a": -0.007}, "volume_above_measured_percent": -0.6, "magnetic_order": "none", "vCPU_hours": 0.1, "longest_run": "Our DFT code, r²SCAN+D4 relaxation (2 atoms, 2,916 k-points, spin-polarised, 5 steps): 43 s on 4 vCPUs (Intel Xeon)"}, {"method": "r²SCAN+rVV10", "program": "our DFT code", "values": {"volume": 19.04, "a": 3.364}, "minus_measured": {"volume": -0.22, "a": -0.013}, "volume_above_measured_percent": -1.1, "magnetic_order": "none", "vCPU_hours": 0.12, "longest_run": "Our DFT code, r²SCAN+rVV10 relaxation (2 atoms, 2,916 k-points, spin-polarised, 5 steps): 30 s on 4 vCPUs (AMD EPYC)"}, {"method": "SCAN", "program": "VASP 6.6.1", "values": {"volume": 19.0, "a": 3.362}, "minus_measured": {"volume": -0.26, "a": -0.015}, "volume_above_measured_percent": -1.3, "magnetic_order": "none"}], "hybrid functionals": [{"method": "B3LYP", "program": "our DFT code", "values": {"volume": 20.14, "a": 3.428}, "minus_measured": {"volume": 0.88, "a": 0.051}, "volume_above_measured_percent": 4.6, "magnetic_order": "none", "vCPU_hours": 1.5, "longest_run": "Our DFT code, B3LYP relaxation (2 atoms, 1,024 k-points, 5 steps): 1.9 min on 16 vCPUs (AMD EPYC)"}, {"method": "HSE06", "program": "our DFT code", "values": {"volume": 19.35, "a": 3.382}, "minus_measured": {"volume": 0.09, "a": 0.005}, "volume_above_measured_percent": 0.5, "magnetic_order": "none", "vCPU_hours": 1.4, "longest_run": "Our DFT code, HSE06 single point (2 atoms, 1,024 k-points, spin-polarised): 96 s on 16 vCPUs (Intel Xeon)"}, {"method": "HSE06+D3", "program": "our DFT code", "values": {"volume": 18.36, "a": 3.324}, "minus_measured": {"volume": -0.9, "a": -0.053}, "volume_above_measured_percent": -4.7, "magnetic_order": "none", "vCPU_hours": 1.6, "longest_run": "Our DFT code, HSE06+D3 relaxation (2 atoms, 1,024 k-points, 5 steps): 2.1 min on 16 vCPUs (AMD EPYC)"}, {"method": "HSEsol", "program": "our DFT code", "values": {"volume": 18.74, "a": 3.347}, "minus_measured": {"volume": -0.52, "a": -0.03}, "volume_above_measured_percent": -2.7, "magnetic_order": "none", "vCPU_hours": 1.3, "longest_run": "Our DFT code, HSEsol relaxation (2 atoms, 1,024 k-points, 5 steps): 98 s on 16 vCPUs (AMD EPYC)"}, {"method": "PBE0", "program": "our DFT code", "values": {"volume": 19.36, "a": 3.383}, "minus_measured": {"volume": 0.1, "a": 0.006}, "volume_above_measured_percent": 0.6, "magnetic_order": "none", "vCPU_hours": 1.6, "longest_run": "Our DFT code, PBE0 relaxation (2 atoms, 1,024 k-points, 4 steps): 2.0 min on 16 vCPUs (AMD EPYC)"}, {"method": "r²SCAN0", "program": "our DFT code", "values": {"volume": 19.25, "a": 3.377}, "minus_measured": {"volume": -0.01, "a": 0.0}, "volume_above_measured_percent": 0.0, "magnetic_order": "ferromagnetic", "vCPU_hours": 2.1, "longest_run": "Our DFT code, r²SCAN0 relaxation (2 atoms, 1,024 k-points, spin-polarised, 4 steps): 2.9 min on 16 vCPUs (AMD EPYC)"}, {"method": "r²SCANh", "program": "our DFT code", "values": {"volume": 19.22, "a": 3.375}, "minus_measured": {"volume": -0.04, "a": -0.002}, "volume_above_measured_percent": -0.2, "magnetic_order": "none", "vCPU_hours": 1.4, "longest_run": "Our DFT code, r²SCANh relaxation (2 atoms, 1,024 k-points, 4 steps): 2.2 min on 16 vCPUs (Intel Xeon)"}]}, "without_a_value": [{"methods": ["HSE06 in VASP"], "why": "Our set-up doesn't run it."}, {"methods": ["r²SCAN in ABINIT"], "why": "Our set-up doesn't run it."}, {"methods": ["r²SCAN-L in VASP"], "why": "Our set-up doesn't run it."}]}